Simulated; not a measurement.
{"formula": "CeRu4Sb12", "space_group": "Im-3", "property": "stiffness", "units": {"bulk modulus": "GPa", "elastic constant C₁₁": "GPa"}, "notes": ["Crystals usually soften as they warm, so a modulus that is measured at room temperature tends to lie below the true one at 0 K.", "The starting structure is a calculated one from the Materials Project, with 17 atoms in the primitive cell.", "Each ground state has the lowest of a few collinear magnetic orders, which needn't be the real crystal's.", "A method without structure_from relaxed the crystal itself. Its time sums all of its runs on this crystal, with any search of magnetic orders. A method with structure_from starts from that ground state, whose runs its time leaves out, and so does one with relaxed_again_from, which then relaxes the crystal by its own method. Runs on elements and free atoms, which many crystals share, are mostly left out too. Machines differ, so like runs' times can differ severalfold. K-points are counted before symmetry."], "notes_on_several_methods": [{"methods": ["PBE", "PBEsol", "revPBE", "RPBE", "PBE+D3", "revPBE+D3"], "note": "A shear can turn the partly filled f orbitals, and so soften the crystal far more here than it really does, or even make it seem unstable."}], "caution": "Some of these results are doubtful; see the notes after them.", "measured": [{"quantity": "bulk modulus", "value": 96.6, "conditions": "at 4.2 K, from ultrasonic elastic constants, on a single crystal", "source": "Nakanishi et al., arXiv:cond-mat/0609502, 2006"}, {"quantity": "elastic constant C₁₁", "value": 155, "conditions": "at 4.2 K, by ultrasonic phase comparison, on a single crystal", "source": "Nakanishi et al., arXiv:cond-mat/0609502, 2006"}], "calculated": {"the local density approximation": [{"method": "LDA", "program": "our DFT code", "structure_from": "LDA", "calculation": "small strains", "values": {"bulk modulus": 113, "elastic constant C₁₁": 230}, "minus_measured": {"bulk modulus": 16, "elastic constant C₁₁": 75}, "vCPU_hours": 2.9, "longest_run": "Our DFT code, LDA relaxation in a fixed cell for the elastic constants (17 atoms, 9×9×9 k-mesh, 5 steps): 7.8 min on 16 vCPUs (Intel Xeon)"}], "GGAs": [], "GGAs with dispersion forces": [{"method": "optB86b-vdW", "program": "VASP 6.6.1", "structure_from": "optB86b-vdW", "calculation": "small strains", "values": {"bulk modulus": 99.8, "elastic constant C₁₁": 206}, "minus_measured": {"bulk modulus": 3.2, "elastic constant C₁₁": 51}}, {"method": "rVV10", "program": "VASP 6.6.1", "structure_from": "rVV10", "calculation": "small strains", "values": {"bulk modulus": 87.3, "elastic constant C₁₁": 180}, "minus_measured": {"bulk modulus": -9.3, "elastic constant C₁₁": 25}}], "meta-GGAs": [{"method": "r²SCAN", "program": "our DFT code", "structure_from": "r²SCAN", "calculation": "small strains", "magnetic_order_of_its_ground_state": "antiferromagnetic", "values": {"bulk modulus": 103, "elastic constant C₁₁": 210}, "minus_measured": {"bulk modulus": 6, "elastic constant C₁₁": 55}, "vCPU_hours": 39, "longest_run": "Our DFT code, r²SCAN relaxation in a fixed cell for the elastic constants (34 atoms, 7×7×7 k-mesh, spin-polarised, 5 steps): 47 min on 32 vCPUs (Intel Xeon)"}, {"method": "r²SCAN+D3", "program": "our DFT code", "structure_from": "r²SCAN+D3", "calculation": "small strains", "magnetic_order_of_its_ground_state": "antiferromagnetic", "values": {"bulk modulus": 108, "elastic constant C₁₁": 219}, "minus_measured": {"bulk modulus": 11, "elastic constant C₁₁": 64}, "vCPU_hours": 21, "longest_run": "Our DFT code, r²SCAN+D3 relaxation in a fixed cell for the elastic constants (34 atoms, 7×7×7 k-mesh, spin-polarised, 5 steps): 21 min on 32 vCPUs (AMD EPYC)"}, {"method": "r²SCAN+D4", "program": "our DFT code", "structure_from": "r²SCAN+D4", "calculation": "small strains", "magnetic_order_of_its_ground_state": "antiferromagnetic", "values": {"bulk modulus": 107, "elastic constant C₁₁": 216}, "minus_measured": {"bulk modulus": 10, "elastic constant C₁₁": 61}, "vCPU_hours": 30, "longest_run": "Our DFT code, r²SCAN+D4 relaxation in a fixed cell for the elastic constants (34 atoms, 7×7×7 k-mesh, spin-polarised, 5 steps): 33 min on 32 vCPUs (AMD EPYC)"}, {"method": "r²SCAN+rVV10", "program": "our DFT code", "structure_from": "r²SCAN+rVV10", "calculation": "small strains", "magnetic_order_of_its_ground_state": "antiferromagnetic", "values": {"bulk modulus": 108, "elastic constant C₁₁": 218}, "minus_measured": {"bulk modulus": 11, "elastic constant C₁₁": 63}, "vCPU_hours": 37, "longest_run": "Our DFT code, r²SCAN+rVV10 relaxation in a fixed cell for the elastic constants (34 atoms, 7×7×7 k-mesh, spin-polarised, 5 steps): 48 min on 32 vCPUs (Intel Xeon)"}]}, "without_a_value": [{"methods": ["small strains, on AM05 in VASP", "small strains, on BEEF-vdW in VASP", "small strains, on vdW-DF2 in VASP", "small strains, on rev-vdW-DF2 in VASP", "small strains, on optB88-vdW in VASP", "small strains, on vdW-DF-cx in VASP", "small strains, on vdW-DF3-opt2 in VASP", "small strains, on LAK in VASP", "small strains, on r²SCAN in VASP", "small strains, on SCAN in VASP", "small strains, on revTPSS in VASP", "small strains, on MS2 in VASP", "small strains, on OFR2 in VASP"], "why": "Our set-up doesn't run it: It has no ground state to start from. The electrons did not reach self-consistency."}, {"methods": ["small strains in HSE06, on HSE06 in our DFT code", "small strains in a hybrid, on PBE0 in our DFT code"], "why": "It gave no result. The electrons did not reach self-consistency."}, {"methods": ["small strains in HSE06, on HSE06+D3 in our DFT code"], "why": "It ran, and gave no value of this that we count. Its report says: There are no reliable elastic constants in HSE06+D3. A strained cell lies 1.8 meV per atom lower than it would if its stress were linear in the strain, so the stresses give no reliable elastic constants. That can happen where a strain lets an open shell's orbitals or spins settle into another state, or where the crystal is near an instability."}, {"methods": ["small strains in a hybrid, on HSEsol in our DFT code"], "why": "It ran, and gave no value of this that we count. Its report says: There are no reliable elastic constants in HSEsol. A cell's moments in r²SCAN differ between the two k-meshes, so it can't correct for the coarse k-mesh."}, {"methods": ["small strains in a hybrid, on B3LYP in our DFT code"], "why": "It ran, and gave no value of this that we count. Its report says: There are no elastic constants in B3LYP. It has moments and next to no gap there, and r²SCAN doesn't end in one state on the two k-meshes, so it can't correct for the coarse one."}, {"methods": ["small strains in a hybrid, on r²SCANh in our DFT code"], "why": "It ran, and gave no value of this that we count. Its report says: There are no reliable elastic constants in r²SCANh. A cell's moments in r²SCAN differ between the two k-meshes, so it can't correct for the coarse k-mesh."}, {"methods": ["small strains in a hybrid, on r²SCAN0 in our DFT code"], "why": "It ran, and gave no value of this that we count. Its report says: There are no reliable elastic constants in r²SCAN0. A cell's moments in r²SCAN differ between the two k-meshes, so it can't correct for the coarse k-mesh."}], "notes_on_the_results": {"notes_on_several_methods": [{"methods": ["BLYP", "PBE", "PBEsol", "revPBE", "RPBE", "PBE+D3", "revPBE+D3"], "note": "The constants are rough, as the moments change abruptly under strain."}]}}